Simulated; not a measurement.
{"formula": "LiTi2O4", "space_group": "Fd-3m", "property": "Sommerfeld coefficient", "units": {"Sommerfeld coefficient": "mJ/(mol K²)"}, "notes": ["A measured coefficient includes the enhancement of the electrons' mass by phonons and by spin fluctuations.", "The measured volume is a single paper's, mostly at room temperature, and other papers' can differ from it by 1 or 2%.", "A value from a ground state's bands leaves out spin–orbit coupling.", "The starting structure is a measured one from the Crystallography Open Database, with 14 atoms in the primitive cell.", "The ground states with a U are in r²SCAN+U (U = 1.4 eV on Ti).", "Each ground state has the lowest of a few collinear magnetic orders, which needn't be the real crystal's.", "A method without structure_from relaxed the crystal itself. Its time sums all of its runs on this crystal, with any search of magnetic orders. A method with structure_from starts from that ground state, whose runs its time leaves out, and so does one with relaxed_again_from, which then relaxes the crystal by its own method. Runs on elements and free atoms, which many crystals share, are mostly left out too. Machines differ, so like runs' times can differ severalfold. K-points are counted before symmetry."], "notes_on_several_methods": [{"methods": ["LAK's bands alone, averaged over about 0.1 eV", "MS2's bands alone, averaged over about 0.1 eV", "r²SCAN's bands alone, averaged over about 0.1 eV", "r²SCAN+D3's bands alone, averaged over about 0.1 eV", "r²SCAN+D4's bands alone, averaged over about 0.1 eV", "r²SCAN+rVV10's bands alone, averaged over about 0.1 eV", "SCAN's bands alone, averaged over about 0.1 eV"], "note": "The ground state's runs didn't search the filling of the open d or f shell, so a state of lower energy, perhaps with a gap, may have been missed."}], "measured": [{"quantity": "Sommerfeld coefficient", "value": 19.15, "conditions": "from 8 to 20 K, from the heat capacity, on a polycrystal", "source": "Sun et al., arXiv:cond-mat/0407695, 2004"}], "calculated": {"the local density approximation": [{"method": "LDA's bands alone, averaged over about 0.1 eV", "program": "our DFT code", "values": {"Sommerfeld coefficient": 6.73}, "minus_measured": {"Sommerfeld coefficient": -12.42}, "volume_above_measured_percent": -4.6, "magnetic_order": "none", "vCPU_hours": 0.15, "longest_run": "Our DFT code, LDA relaxation (14 atoms, 7×7×7 k-mesh, spin-polarised, 5 steps): 13 s on 16 vCPUs (AMD EPYC)"}], "GGAs": [{"method": "AM05's bands alone, averaged over about 0.1 eV", "program": "VASP 6.6.1", "values": {"Sommerfeld coefficient": 6.96}, "minus_measured": {"Sommerfeld coefficient": -12.19}, "volume_above_measured_percent": -1.0, "magnetic_order": "none"}, {"method": "BLYP's bands alone, averaged over about 0.1 eV", "program": "our DFT code", "values": {"Sommerfeld coefficient": 7.85}, "minus_measured": {"Sommerfeld coefficient": -11.3}, "volume_above_measured_percent": 4.7, "magnetic_order": "none", "vCPU_hours": 0.12, "longest_run": "Our DFT code, BLYP single point (28 atoms, 64 k-points, spin-polarised, light settings): 11 s on 4 vCPUs (AMD EPYC)"}, {"method": "PBE's bands alone, averaged over about 0.1 eV", "program": "our DFT code", "values": {"Sommerfeld coefficient": 7.39}, "minus_measured": {"Sommerfeld coefficient": -11.76}, "volume_above_measured_percent": 1.9, "magnetic_order": "none", "vCPU_hours": 0.12, "longest_run": "Our DFT code, PBE single point (28 atoms, 64 k-points, spin-polarised, light settings): 10 s on 4 vCPUs (AMD EPYC)"}, {"method": "PBEsol's bands alone, averaged over about 0.1 eV", "program": "our DFT code", "values": {"Sommerfeld coefficient": 6.96}, "minus_measured": {"Sommerfeld coefficient": -12.19}, "volume_above_measured_percent": -1.4, "magnetic_order": "none", "vCPU_hours": 0.11, "longest_run": "Our DFT code, PBEsol single point (28 atoms, 64 k-points, spin-polarised, light settings): 10 s on 4 vCPUs (AMD EPYC)"}, {"method": "revPBE's bands alone, averaged over about 0.1 eV", "program": "our DFT code", "values": {"Sommerfeld coefficient": 7.6}, "minus_measured": {"Sommerfeld coefficient": -11.55}, "volume_above_measured_percent": 4.1, "magnetic_order": "none", "vCPU_hours": 0.12, "longest_run": "Our DFT code, revPBE single point (28 atoms, 64 k-points, spin-polarised, light settings): 12 s on 4 vCPUs (AMD EPYC)"}, {"method": "RPBE's bands alone, averaged over about 0.1 eV", "program": "our DFT code", "values": {"Sommerfeld coefficient": 7.69}, "minus_measured": {"Sommerfeld coefficient": -11.46}, "volume_above_measured_percent": 4.8, "magnetic_order": "none", "vCPU_hours": 0.13, "longest_run": "Our DFT code, RPBE single point (28 atoms, 64 k-points, spin-polarised, light settings): 12 s on 4 vCPUs (AMD EPYC)"}], "GGAs with dispersion forces": [{"method": "BEEF-vdW's bands alone, averaged over about 0.1 eV", "program": "VASP 6.6.1", "values": {"Sommerfeld coefficient": 7.76}, "minus_measured": {"Sommerfeld coefficient": -11.39}, "volume_above_measured_percent": 2.6, "magnetic_order": "none"}, {"method": "optB86b-vdW's bands alone, averaged over about 0.1 eV", "program": "VASP 6.6.1", "values": {"Sommerfeld coefficient": 7.25}, "minus_measured": {"Sommerfeld coefficient": -11.9}, "volume_above_measured_percent": -0.2, "magnetic_order": "none"}, {"method": "optB88-vdW's bands alone, averaged over about 0.1 eV", "program": "VASP 6.6.1", "values": {"Sommerfeld coefficient": 7.44}, "minus_measured": {"Sommerfeld coefficient": -11.71}, "volume_above_measured_percent": 0.6, "magnetic_order": "none"}, {"method": "PBE+D3's bands alone, averaged over about 0.1 eV", "program": "our DFT code", "values": {"Sommerfeld coefficient": 7.27}, "minus_measured": {"Sommerfeld coefficient": -11.88}, "volume_above_measured_percent": -1.1, "magnetic_order": "none", "vCPU_hours": 0.12, "longest_run": "Our DFT code, PBE+D3 single point (28 atoms, 64 k-points, spin-polarised, light settings): 10 s on 4 vCPUs (AMD EPYC)"}, {"method": "rev-vdW-DF2's bands alone, averaged over about 0.1 eV", "program": "VASP 6.6.1", "values": {"Sommerfeld coefficient": 7.27}, "minus_measured": {"Sommerfeld coefficient": -11.88}, "volume_above_measured_percent": 0.0, "magnetic_order": "none"}, {"method": "revPBE+D3's bands alone, averaged over about 0.1 eV", "program": "our DFT code", "values": {"Sommerfeld coefficient": 7.34}, "minus_measured": {"Sommerfeld coefficient": -11.81}, "volume_above_measured_percent": -1.7, "magnetic_order": "none", "vCPU_hours": 0.13, "longest_run": "Our DFT code, revPBE+D3 single point (28 atoms, 64 k-points, spin-polarised, light settings): 11 s on 4 vCPUs (AMD EPYC)"}, {"method": "rVV10's bands alone, averaged over about 0.1 eV", "program": "VASP 6.6.1", "values": {"Sommerfeld coefficient": 7.61}, "minus_measured": {"Sommerfeld coefficient": -11.54}, "volume_above_measured_percent": 2.4, "magnetic_order": "none"}, {"method": "vdW-DF-cx's bands alone, averaged over about 0.1 eV", "program": "VASP 6.6.1", "values": {"Sommerfeld coefficient": 7.1}, "minus_measured": {"Sommerfeld coefficient": -12.05}, "volume_above_measured_percent": -0.6, "magnetic_order": "none"}, {"method": "vdW-DF2's bands alone, averaged over about 0.1 eV", "program": "VASP 6.6.1", "values": {"Sommerfeld coefficient": 8.22}, "minus_measured": {"Sommerfeld coefficient": -10.93}, "volume_above_measured_percent": 6.0, "magnetic_order": "none"}, {"method": "vdW-DF3-opt2's bands alone, averaged over about 0.1 eV", "program": "VASP 6.6.1", "values": {"Sommerfeld coefficient": 7.22}, "minus_measured": {"Sommerfeld coefficient": -11.93}, "volume_above_measured_percent": -0.5, "magnetic_order": "none"}], "meta-GGAs": [{"method": "LAK's bands alone, averaged over about 0.1 eV", "program": "VASP 6.6.1", "qualified_as": {"Sommerfeld coefficient": "in its own ferromagnetic order"}, "values": {"Sommerfeld coefficient": 4.12}, "minus_measured": {"Sommerfeld coefficient": -15.03}, "volume_above_measured_percent": 1.8, "magnetic_order": "ferromagnetic, undecided"}, {"method": "MS2's bands alone, averaged over about 0.1 eV", "program": "VASP 6.6.1", "qualified_as": {"Sommerfeld coefficient": "in its own ferromagnetic order"}, "values": {"Sommerfeld coefficient": 4.39}, "minus_measured": {"Sommerfeld coefficient": -14.76}, "volume_above_measured_percent": -0.7, "magnetic_order": "ferromagnetic, undecided"}, {"method": "r²SCAN's bands alone, averaged over about 0.1 eV", "program": "our DFT code", "qualified_as": {"Sommerfeld coefficient": "in its own ferromagnetic order"}, "values": {"Sommerfeld coefficient": 4.68}, "minus_measured": {"Sommerfeld coefficient": -14.47}, "volume_above_measured_percent": -0.1, "magnetic_order": "ferromagnetic, undecided", "vCPU_hours": 0.19, "longest_run": "Our DFT code, r²SCAN single point with band energies (14 atoms, 9×9×9 k-mesh, bands at 68 k-points, spin-polarised): 16 s on 16 vCPUs (Intel Xeon)"}, {"method": "r²SCAN's bands alone, averaged over about 0.1 eV", "program": "VASP 6.6.1", "qualified_as": {"Sommerfeld coefficient": "in its own ferromagnetic order"}, "values": {"Sommerfeld coefficient": 4.4}, "minus_measured": {"Sommerfeld coefficient": -14.75}, "volume_above_measured_percent": -0.4, "magnetic_order": "ferromagnetic, undecided"}, {"method": "r²SCAN+D3's bands alone, averaged over about 0.1 eV", "program": "our DFT code", "qualified_as": {"Sommerfeld coefficient": "in its own ferromagnetic order"}, "values": {"Sommerfeld coefficient": 4.71}, "minus_measured": {"Sommerfeld coefficient": -14.44}, "volume_above_measured_percent": -1.4, "magnetic_order": "ferromagnetic, undecided", "vCPU_hours": 0.16, "longest_run": "Our DFT code, r²SCAN+D3 single point (28 atoms, 64 k-points, spin-polarised, light settings): 12 s on 4 vCPUs (AMD EPYC)"}, {"method": "r²SCAN+D4's bands alone, averaged over about 0.1 eV", "program": "our DFT code", "qualified_as": {"Sommerfeld coefficient": "in its own ferromagnetic order"}, "values": {"Sommerfeld coefficient": 4.7}, "minus_measured": {"Sommerfeld coefficient": -14.45}, "volume_above_measured_percent": -0.9, "magnetic_order": "ferromagnetic, undecided", "vCPU_hours": 0.13, "longest_run": "Our DFT code, r²SCAN+D4 single point (28 atoms, 64 k-points, spin-polarised, light settings): 12 s on 4 vCPUs (AMD EPYC)"}, {"method": "r²SCAN+rVV10's bands alone, averaged over about 0.1 eV", "program": "our DFT code", "qualified_as": {"Sommerfeld coefficient": "in its own ferromagnetic order"}, "values": {"Sommerfeld coefficient": 4.71}, "minus_measured": {"Sommerfeld coefficient": -14.44}, "volume_above_measured_percent": -0.9, "magnetic_order": "ferromagnetic, undecided", "vCPU_hours": 0.21, "longest_run": "Our DFT code, r²SCAN+rVV10 relaxation (14 atoms, 7×7×7 k-mesh, spin-polarised, 4 steps): 10 s on 16 vCPUs (AMD EPYC)"}, {"method": "SCAN's bands alone, averaged over about 0.1 eV", "program": "VASP 6.6.1", "qualified_as": {"Sommerfeld coefficient": "in its own ferromagnetic order"}, "values": {"Sommerfeld coefficient": 4.44}, "minus_measured": {"Sommerfeld coefficient": -14.71}, "volume_above_measured_percent": -0.8, "magnetic_order": "ferromagnetic, undecided"}], "functionals with a Hubbard U": [{"method": "r²SCAN+U's bands alone, averaged over about 0.1 eV", "program": "our DFT code", "qualified_as": {"Sommerfeld coefficient": "in its own ferrimagnetic order"}, "values": {"Sommerfeld coefficient": 0.99}, "minus_measured": {"Sommerfeld coefficient": -18.16}, "volume_above_measured_percent": 1.7, "magnetic_order": "ferrimagnetic", "vCPU_hours": 6.8, "longest_run": "Our DFT code, r²SCAN+U relaxation (28 atoms, 392 k-points, spin-polarised, 11 steps): 4.0 min on 16 vCPUs (AMD EPYC)", "notes_on_the_results": {"notes": ["Its relaxed structure has space group Imma, to within 0.1 Å.", "Its ground state is ferrimagnetic by opposed spins, unequal in size or number, on sites that are all alike in the starting structure."]}}], "hybrid functionals": [{"method": "B3LYP's bands alone, averaged over about 0.1 eV", "program": "our DFT code", "qualified_as": {"Sommerfeld coefficient": "since those have a gap"}, "values": {"Sommerfeld coefficient": 0.0}, "minus_measured": {"Sommerfeld coefficient": -19.15}, "volume_above_measured_percent": 3.4, "magnetic_order": "ferromagnetic", "vCPU_hours": 98, "longest_run": "Our DFT code, B3LYP relaxation (28 atoms, 54 k-points, spin-polarised, 7 steps): 2.0 h on 16 vCPUs (AMD EPYC)"}, {"method": "HSE06+D3's bands alone, averaged over about 0.1 eV", "program": "our DFT code", "qualified_as": {"Sommerfeld coefficient": "since those have a gap"}, "values": {"Sommerfeld coefficient": 0.0}, "minus_measured": {"Sommerfeld coefficient": -19.15}, "volume_above_measured_percent": -2.5, "magnetic_order": "ferrimagnetic, undecided", "vCPU_hours": 179, "longest_run": "Our DFT code, HSE06+D3 relaxation (28 atoms, 54 k-points, spin-polarised, 18 steps): 4.1 h on 16 vCPUs (AMD EPYC)", "notes_on_the_results": {"notes": ["Its ground state is ferrimagnetic by opposed spins, unequal in size or number, on sites that are all alike in the starting structure."]}}, {"method": "HSEsol's bands alone, averaged over about 0.1 eV", "program": "our DFT code", "qualified_as": {"Sommerfeld coefficient": "since those have a gap"}, "values": {"Sommerfeld coefficient": 0.0}, "minus_measured": {"Sommerfeld coefficient": -19.15}, "volume_above_measured_percent": -1.4, "magnetic_order": "ferromagnetic", "vCPU_hours": 97, "longest_run": "Our DFT code, HSEsol relaxation (28 atoms, 54 k-points, spin-polarised, 8 steps): 65 min on 16 vCPUs (AMD EPYC)"}, {"method": "r²SCAN0's bands alone, averaged over about 0.1 eV", "program": "our DFT code", "qualified_as": {"Sommerfeld coefficient": "since those have a gap"}, "values": {"Sommerfeld coefficient": 0.0}, "minus_measured": {"Sommerfeld coefficient": -19.15}, "volume_above_measured_percent": 0.6, "magnetic_order": "ferrimagnetic", "vCPU_hours": 84, "longest_run": "Our DFT code, r²SCAN0 relaxation (28 atoms, 54 k-points, spin-polarised, 9 steps): 1.7 h on 16 vCPUs (AMD EPYC)", "notes_on_the_results": {"notes": ["Its ground state is ferrimagnetic by opposed spins, unequal in size or number, on sites that are all alike in the starting structure."]}}]}, "without_a_value": [{"methods": ["revTPSS in VASP"], "why": "Our set-up doesn't run it."}, {"methods": ["OFR2 in VASP"], "why": "Our set-up doesn't run it."}, {"methods": ["r²SCAN-L in VASP"], "why": "Our set-up doesn't run it."}]}